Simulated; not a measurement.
{"formula": "ThN", "space_group": "Fm-3m", "property": "Sommerfeld coefficient", "units": {"Sommerfeld coefficient": "mJ/(mol K²)"}, "notes": ["A measured coefficient includes the enhancement of the electrons' mass by phonons and by spin fluctuations.", "The measured volume is a single paper's, mostly at room temperature, and other papers' can differ from it by 1 or 2%.", "A value from a ground state's bands leaves out spin–orbit coupling.", "The starting structure is a measured one from the Crystallography Open Database, with 2 atoms in the primitive cell.", "A method without structure_from relaxed the crystal itself. Its time sums all of its runs on this crystal, with any search of magnetic orders. A method with structure_from starts from that ground state, whose runs its time leaves out, and so does one with relaxed_again_from, which then relaxes the crystal by its own method. Runs on elements and free atoms, which many crystals share, are mostly left out too. Machines differ, so like runs' times can differ severalfold. K-points are counted before symmetry."], "measured": [{"quantity": "Sommerfeld coefficient", "value": 3.1, "source": "quoted by Lu et al., arXiv:1005.5510, 2010"}], "calculated": {"the local density approximation": [{"method": "LDA's bands alone, averaged over about 0.1 eV", "program": "our DFT code", "values": {"Sommerfeld coefficient": 2.38}, "minus_measured": {"Sommerfeld coefficient": -0.72}, "volume_above_measured_percent": -3.0, "vCPU_hours": 0.027, "longest_run": "Our DFT code, LDA relaxation (2 atoms, 18×18×18 k-mesh, 3 steps): 5 s on 4 vCPUs (AMD EPYC)"}], "GGAs": [{"method": "AM05's bands alone, averaged over about 0.1 eV", "program": "VASP 6.6.1", "values": {"Sommerfeld coefficient": 2.37}, "minus_measured": {"Sommerfeld coefficient": -0.73}, "volume_above_measured_percent": -1.5}, {"method": "BLYP's bands alone, averaged over about 0.1 eV", "program": "our DFT code", "values": {"Sommerfeld coefficient": 2.74}, "minus_measured": {"Sommerfeld coefficient": -0.36}, "volume_above_measured_percent": 5.5, "vCPU_hours": 0.034, "longest_run": "Our DFT code, BLYP relaxation (2 atoms, 18×18×18 k-mesh, 3 steps): 8 s on 4 vCPUs (Intel Xeon)"}, {"method": "PBE's bands alone, averaged over about 0.1 eV", "program": "VASP 6.6.1", "values": {"Sommerfeld coefficient": 2.48}, "minus_measured": {"Sommerfeld coefficient": -0.62}, "volume_above_measured_percent": 1.5}, {"method": "PBE's bands alone, averaged over about 0.1 eV", "program": "our DFT code", "values": {"Sommerfeld coefficient": 2.52}, "minus_measured": {"Sommerfeld coefficient": -0.58}, "volume_above_measured_percent": 1.4, "vCPU_hours": 0.027, "longest_run": "Our DFT code, PBE relaxation (2 atoms, 18×18×18 k-mesh, 4 steps): 5 s on 4 vCPUs (AMD EPYC)"}, {"method": "PBEsol's bands alone, averaged over about 0.1 eV", "program": "our DFT code", "values": {"Sommerfeld coefficient": 2.41}, "minus_measured": {"Sommerfeld coefficient": -0.69}, "volume_above_measured_percent": -1.5, "vCPU_hours": 0.03, "longest_run": "Our DFT code, PBEsol relaxation (2 atoms, 18×18×18 k-mesh, 3 steps): 8 s on 4 vCPUs (Intel Xeon)"}, {"method": "PBEsol's bands alone, averaged over about 0.1 eV", "program": "VASP 6.6.1", "values": {"Sommerfeld coefficient": 2.36}, "minus_measured": {"Sommerfeld coefficient": -0.74}, "volume_above_measured_percent": -1.3}, {"method": "revPBE's bands alone, averaged over about 0.1 eV", "program": "our DFT code", "values": {"Sommerfeld coefficient": 2.56}, "minus_measured": {"Sommerfeld coefficient": -0.54}, "volume_above_measured_percent": 2.4, "vCPU_hours": 0.029, "longest_run": "Our DFT code, revPBE relaxation (2 atoms, 18×18×18 k-mesh, 4 steps): 6 s on 4 vCPUs (AMD EPYC)"}, {"method": "RPBE's bands alone, averaged over about 0.1 eV", "program": "our DFT code", "values": {"Sommerfeld coefficient": 2.58}, "minus_measured": {"Sommerfeld coefficient": -0.52}, "volume_above_measured_percent": 2.8, "vCPU_hours": 0.029, "longest_run": "Our DFT code, RPBE single point (2 atoms, 12×12×12 k-mesh, spin-polarised, light settings): 5 s on 4 vCPUs (Intel Xeon)"}], "GGAs with dispersion forces": [{"method": "BEEF-vdW's bands alone, averaged over about 0.1 eV", "program": "VASP 6.6.1", "values": {"Sommerfeld coefficient": 2.64}, "minus_measured": {"Sommerfeld coefficient": -0.46}, "volume_above_measured_percent": 2.1}, {"method": "optB86b-vdW's bands alone, averaged over about 0.1 eV", "program": "VASP 6.6.1", "values": {"Sommerfeld coefficient": 2.46}, "minus_measured": {"Sommerfeld coefficient": -0.64}, "volume_above_measured_percent": 0.3}, {"method": "optB88-vdW's bands alone, averaged over about 0.1 eV", "program": "VASP 6.6.1", "values": {"Sommerfeld coefficient": 2.54}, "minus_measured": {"Sommerfeld coefficient": -0.56}, "volume_above_measured_percent": 1.7}, {"method": "rev-vdW-DF2's bands alone, averaged over about 0.1 eV", "program": "VASP 6.6.1", "values": {"Sommerfeld coefficient": 2.46}, "minus_measured": {"Sommerfeld coefficient": -0.64}, "volume_above_measured_percent": 0.4}, {"method": "rVV10's bands alone, averaged over about 0.1 eV", "program": "VASP 6.6.1", "values": {"Sommerfeld coefficient": 2.58}, "minus_measured": {"Sommerfeld coefficient": -0.52}, "volume_above_measured_percent": 4.5}, {"method": "vdW-DF-cx's bands alone, averaged over about 0.1 eV", "program": "VASP 6.6.1", "values": {"Sommerfeld coefficient": 2.41}, "minus_measured": {"Sommerfeld coefficient": -0.69}, "volume_above_measured_percent": -0.7}, {"method": "vdW-DF2's bands alone, averaged over about 0.1 eV", "program": "VASP 6.6.1", "values": {"Sommerfeld coefficient": 2.83}, "minus_measured": {"Sommerfeld coefficient": -0.27}, "volume_above_measured_percent": 8.5}, {"method": "vdW-DF3-opt2's bands alone, averaged over about 0.1 eV", "program": "VASP 6.6.1", "values": {"Sommerfeld coefficient": 2.45}, "minus_measured": {"Sommerfeld coefficient": -0.65}, "volume_above_measured_percent": 0.2}], "meta-GGAs": [{"method": "LAK's bands alone, averaged over about 0.1 eV", "program": "VASP 6.6.1", "values": {"Sommerfeld coefficient": 2.55}, "minus_measured": {"Sommerfeld coefficient": -0.55}, "volume_above_measured_percent": 4.1}, {"method": "MS2's bands alone, averaged over about 0.1 eV", "program": "VASP 6.6.1", "values": {"Sommerfeld coefficient": 2.33}, "minus_measured": {"Sommerfeld coefficient": -0.77}, "volume_above_measured_percent": -1.2}, {"method": "OFR2's bands alone, averaged over about 0.1 eV", "program": "VASP 6.6.1", "values": {"Sommerfeld coefficient": 2.45}, "minus_measured": {"Sommerfeld coefficient": -0.65}, "volume_above_measured_percent": -0.7}, {"method": "revTPSS's bands alone, averaged over about 0.1 eV", "program": "VASP 6.6.1", "values": {"Sommerfeld coefficient": 2.35}, "minus_measured": {"Sommerfeld coefficient": -0.75}, "volume_above_measured_percent": 0.3}, {"method": "r²SCAN's bands alone, averaged over about 0.1 eV", "program": "our DFT code", "values": {"Sommerfeld coefficient": 2.41}, "minus_measured": {"Sommerfeld coefficient": -0.69}, "volume_above_measured_percent": 1.1, "vCPU_hours": 0.061, "longest_run": "Our DFT code, r²SCAN relaxation (2 atoms, 18×18×18 k-mesh, 4 steps): 16 s on 4 vCPUs (Intel Xeon)"}, {"method": "r²SCAN's bands alone, averaged over about 0.1 eV", "program": "VASP 6.6.1", "values": {"Sommerfeld coefficient": 2.39}, "minus_measured": {"Sommerfeld coefficient": -0.71}, "volume_above_measured_percent": 1.2}, {"method": "r²SCAN+D4's bands alone, averaged over about 0.1 eV", "program": "our DFT code", "values": {"Sommerfeld coefficient": 2.38}, "minus_measured": {"Sommerfeld coefficient": -0.72}, "volume_above_measured_percent": 0.4, "vCPU_hours": 0.04, "longest_run": "Our DFT code, r²SCAN+D4 relaxation (2 atoms, 18×18×18 k-mesh, 4 steps): 10 s on 4 vCPUs (Intel Xeon)"}, {"method": "r²SCAN+rVV10's bands alone, averaged over about 0.1 eV", "program": "our DFT code", "values": {"Sommerfeld coefficient": 2.37}, "minus_measured": {"Sommerfeld coefficient": -0.73}, "volume_above_measured_percent": 0.3, "vCPU_hours": 0.037, "longest_run": "Our DFT code, r²SCAN+rVV10 relaxation (2 atoms, 18×18×18 k-mesh, 4 steps): 7 s on 4 vCPUs (AMD EPYC)"}, {"method": "r²SCAN-L's bands alone, averaged over about 0.1 eV", "program": "VASP 6.6.1", "values": {"Sommerfeld coefficient": 2.58}, "minus_measured": {"Sommerfeld coefficient": -0.52}, "volume_above_measured_percent": 1.4}, {"method": "SCAN's bands alone, averaged over about 0.1 eV", "program": "VASP 6.6.1", "values": {"Sommerfeld coefficient": 2.39}, "minus_measured": {"Sommerfeld coefficient": -0.71}, "volume_above_measured_percent": 0.6}]}, "without_a_value": [{"methods": ["revPBE+D3 in our DFT code"]}, {"methods": ["r²SCAN+D3 in our DFT code"]}, {"methods": ["r²SCAN in ABINIT"], "why": "Our set-up doesn't run it."}, {"methods": ["PBE+D3 in our DFT code"]}]}